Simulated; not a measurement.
{"formula": "Gd(NO3)(OH)2", "space_group": "P2_1", "property": "cell", "units": {"volume": "Å³ per atom", "a": "Å", "b": "Å", "c": "Å", "β": "degrees"}, "notes": ["The measured volume is a single paper's, mostly at room temperature, and other papers' can differ from it by 1 or 2%.", "A calculated cell leaves out zero-point and thermal expansion, unless its method names them.", "The starting structure is a measured one from the Crystallography Open Database, with 18 atoms in the primitive cell.", "Each ground state has the lowest of a few collinear magnetic orders, which needn't be the real crystal's.", "The measured cell has been carried to the calculated one's setting, which needn't be its paper's.", "A method without structure_from relaxed the crystal itself. Its time sums all of its runs on this crystal, with any search of magnetic orders. A method with structure_from starts from that ground state, whose runs its time leaves out, and so does one with relaxed_again_from, which then relaxes the crystal by its own method. Runs on elements and free atoms, which many crystals share, are mostly left out too. Machines differ, so like runs' times can differ severalfold. K-points are counted before symmetry."], "measured": [{"quantity": "volume", "value": 10.11, "conditions": "at an unlisted temperature", "source": "Song et al., Chemistry of Materials, 2017; COD 4002700"}, {"quantity": "a", "value": 6.355, "conditions": "at an unlisted temperature", "source": "Song et al., Chemistry of Materials, 2017; COD 4002700"}, {"quantity": "b", "value": 3.723, "conditions": "at an unlisted temperature", "source": "Song et al., Chemistry of Materials, 2017; COD 4002700"}, {"quantity": "c", "value": 7.749, "conditions": "at an unlisted temperature", "source": "Song et al., Chemistry of Materials, 2017; COD 4002700"}, {"quantity": "β", "value": 96.92, "conditions": "at an unlisted temperature", "source": "Song et al., Chemistry of Materials, 2017; COD 4002700"}], "calculated": {"the local density approximation": [{"method": "LDA", "program": "our DFT code", "values": {"volume": 9.24, "a": 6.141, "b": 3.656, "c": 7.466, "β": 97.12}, "minus_measured": {"volume": -0.87, "a": -0.214, "b": -0.067, "c": -0.283, "β": 0.2}, "volume_above_measured_percent": -8.6, "magnetic_order": "antiferromagnetic", "vCPU_hours": 1.9, "longest_run": "Our DFT code, LDA single point with band energies (36 atoms, 120 k-points, bands at 140 k-points, spin-polarised): 2.0 min on 16 vCPUs (Intel Xeon)"}], "GGAs": [{"method": "AM05", "program": "VASP 6.6.1", "values": {"volume": 10.23, "a": 6.39, "b": 3.711, "c": 7.8, "β": 95.47}, "minus_measured": {"volume": 0.12, "a": 0.035, "b": -0.012, "c": 0.051, "β": -1.45}, "volume_above_measured_percent": 1.2, "magnetic_order": "antiferromagnetic"}, {"method": "BLYP", "program": "our DFT code", "values": {"volume": 11.14, "a": 6.581, "b": 3.804, "c": 8.043, "β": 95.47}, "minus_measured": {"volume": 1.03, "a": 0.226, "b": 0.081, "c": 0.294, "β": -1.45}, "volume_above_measured_percent": 10.1, "magnetic_order": "antiferromagnetic", "vCPU_hours": 1.3, "longest_run": "Our DFT code, BLYP single point with band energies (36 atoms, 96 k-points, bands at 131 k-points, spin-polarised): 98 s on 16 vCPUs (Intel Xeon)"}, {"method": "PBE", "program": "VASP 6.6.1", "values": {"volume": 10.69, "a": 6.481, "b": 3.76, "c": 7.931, "β": 95.53}, "minus_measured": {"volume": 0.58, "a": 0.126, "b": 0.037, "c": 0.182, "β": -1.39}, "volume_above_measured_percent": 5.7, "magnetic_order": "antiferromagnetic"}, {"method": "PBE", "program": "our DFT code", "values": {"volume": 10.66, "a": 6.48, "b": 3.758, "c": 7.92, "β": 95.54}, "minus_measured": {"volume": 0.55, "a": 0.125, "b": 0.035, "c": 0.171, "β": -1.38}, "volume_above_measured_percent": 5.5, "magnetic_order": "antiferromagnetic", "vCPU_hours": 1.4, "longest_run": "Our DFT code, PBE single point with band energies (36 atoms, 108 k-points, bands at 38 k-points, spin-polarised): 74 s on 16 vCPUs (Intel Xeon)"}, {"method": "PBEsol", "program": "our DFT code", "values": {"volume": 9.89, "a": 6.31, "b": 3.698, "c": 7.672, "β": 96.05}, "minus_measured": {"volume": -0.22, "a": -0.045, "b": -0.025, "c": -0.077, "β": -0.87}, "volume_above_measured_percent": -2.2, "magnetic_order": "antiferromagnetic", "vCPU_hours": 1.4, "longest_run": "Our DFT code, PBEsol single point with band energies (36 atoms, 120 k-points, bands at 111 k-points, spin-polarised): 81 s on 16 vCPUs (Intel Xeon)"}, {"method": "PBEsol", "program": "VASP 6.6.1", "values": {"volume": 9.9, "a": 6.31, "b": 3.699, "c": 7.675, "β": 96.05}, "minus_measured": {"volume": -0.21, "a": -0.045, "b": -0.024, "c": -0.074, "β": -0.87}, "volume_above_measured_percent": -2.1, "magnetic_order": "antiferromagnetic"}, {"method": "revPBE", "program": "our DFT code", "caution": "Some of these results are doubtful; see the notes after them.", "values": {"volume": 11.6, "a": 6.615, "b": 3.816, "c": 8.299, "β": 94.85}, "minus_measured": {"volume": 1.49, "a": 0.26, "b": 0.093, "c": 0.55, "β": -2.07}, "volume_above_measured_percent": 14.7, "magnetic_order": "antiferromagnetic", "vCPU_hours": 2.8, "longest_run": "Our DFT code, revPBE single point with band energies (36 atoms, 96 k-points, bands at 107 k-points, spin-polarised): 3.0 min on 16 vCPUs (AMD EPYC)", "notes_on_the_results": {"notes": ["Its relaxation moved far from the starting structure, so its bonding may differ from the real crystal's."]}}, {"method": "RPBE", "program": "our DFT code", "caution": "Some of these results are doubtful; see the notes after them.", "values": {"volume": 11.83, "a": 6.645, "b": 3.84, "c": 8.372, "β": 94.79}, "minus_measured": {"volume": 1.72, "a": 0.29, "b": 0.117, "c": 0.623, "β": -2.13}, "volume_above_measured_percent": 17.0, "magnetic_order": "antiferromagnetic", "vCPU_hours": 2.0, "longest_run": "Our DFT code, RPBE single point with band energies (36 atoms, 96 k-points, bands at 107 k-points, spin-polarised): 82 s on 16 vCPUs (Intel Xeon)", "notes_on_the_results": {"notes": ["Its relaxation moved far from the starting structure, so its bonding may differ from the real crystal's."]}}], "GGAs with dispersion forces": [{"method": "BEEF-vdW", "program": "VASP 6.6.1", "values": {"volume": 10.98, "a": 6.522, "b": 3.788, "c": 8.039, "β": 95.75}, "minus_measured": {"volume": 0.87, "a": 0.167, "b": 0.065, "c": 0.29, "β": -1.17}, "volume_above_measured_percent": 8.6, "magnetic_order": "antiferromagnetic, undecided"}, {"method": "optB86b-vdW", "program": "VASP 6.6.1", "values": {"volume": 9.99, "a": 6.3, "b": 3.721, "c": 7.723, "β": 96.56}, "minus_measured": {"volume": -0.12, "a": -0.055, "b": -0.002, "c": -0.026, "β": -0.36}, "volume_above_measured_percent": -1.2, "magnetic_order": "antiferromagnetic"}, {"method": "optB88-vdW", "program": "VASP 6.6.1", "values": {"volume": 10.08, "a": 6.321, "b": 3.733, "c": 7.739, "β": 96.66}, "minus_measured": {"volume": -0.03, "a": -0.034, "b": 0.01, "c": -0.01, "β": -0.26}, "volume_above_measured_percent": -0.3, "magnetic_order": "antiferromagnetic"}, {"method": "PBE+D3", "program": "our DFT code", "values": {"volume": 10.14, "a": 6.353, "b": 3.739, "c": 7.73, "β": 96.42}, "minus_measured": {"volume": 0.03, "a": -0.002, "b": 0.016, "c": -0.019, "β": -0.5}, "volume_above_measured_percent": 0.2, "magnetic_order": "antiferromagnetic", "vCPU_hours": 1.5, "longest_run": "Our DFT code, PBE+D3 single point with band energies (36 atoms, 108 k-points, bands at 112 k-points, spin-polarised): 1.7 min on 16 vCPUs (Intel Xeon)"}, {"method": "rev-vdW-DF2", "program": "VASP 6.6.1", "values": {"volume": 10.04, "a": 6.318, "b": 3.724, "c": 7.729, "β": 96.52}, "minus_measured": {"volume": -0.07, "a": -0.037, "b": 0.001, "c": -0.02, "β": -0.4}, "volume_above_measured_percent": -0.7, "magnetic_order": "antiferromagnetic"}, {"method": "revPBE+D3", "program": "our DFT code", "values": {"volume": 10.22, "a": 6.353, "b": 3.758, "c": 7.755, "β": 96.59}, "minus_measured": {"volume": 0.11, "a": -0.002, "b": 0.035, "c": 0.006, "β": -0.33}, "volume_above_measured_percent": 1.1, "magnetic_order": "antiferromagnetic", "vCPU_hours": 1.3, "longest_run": "Our DFT code, revPBE+D3 single point with band energies (36 atoms, 108 k-points, bands at 111 k-points, spin-polarised): 82 s on 16 vCPUs (Intel Xeon)"}, {"method": "rVV10", "program": "VASP 6.6.1", "values": {"volume": 10.14, "a": 6.344, "b": 3.754, "c": 7.719, "β": 96.99}, "minus_measured": {"volume": 0.03, "a": -0.011, "b": 0.031, "c": -0.03, "β": 0.07}, "volume_above_measured_percent": 0.3, "magnetic_order": "ferromagnetic, undecided"}, {"method": "vdW-DF-cx", "program": "VASP 6.6.1", "values": {"volume": 9.98, "a": 6.3, "b": 3.708, "c": 7.734, "β": 96.23}, "minus_measured": {"volume": -0.13, "a": -0.055, "b": -0.015, "c": -0.015, "β": -0.69}, "volume_above_measured_percent": -1.3, "magnetic_order": "antiferromagnetic"}, {"method": "vdW-DF2", "program": "VASP 6.6.1", "values": {"volume": 10.8, "a": 6.497, "b": 3.81, "c": 7.903, "β": 96.65}, "minus_measured": {"volume": 0.69, "a": 0.142, "b": 0.087, "c": 0.154, "β": -0.27}, "volume_above_measured_percent": 6.8, "magnetic_order": "antiferromagnetic"}, {"method": "vdW-DF3-opt2", "program": "VASP 6.6.1", "values": {"volume": 9.93, "a": 6.292, "b": 3.718, "c": 7.695, "β": 96.67}, "minus_measured": {"volume": -0.18, "a": -0.063, "b": -0.005, "c": -0.054, "β": -0.25}, "volume_above_measured_percent": -1.8, "magnetic_order": "antiferromagnetic"}], "meta-GGAs": [{"method": "LAK", "program": "VASP 6.6.1", "values": {"volume": 10.11, "a": 6.333, "b": 3.757, "c": 7.71, "β": 97.3}, "minus_measured": {"volume": 0.0, "a": -0.022, "b": 0.034, "c": -0.039, "β": 0.38}, "volume_above_measured_percent": 0.0, "magnetic_order": "ferromagnetic, undecided"}, {"method": "r²SCAN", "program": "our DFT code", "values": {"volume": 10.06, "a": 6.324, "b": 3.722, "c": 7.739, "β": 96.48}, "minus_measured": {"volume": -0.05, "a": -0.031, "b": -0.001, "c": -0.01, "β": -0.44}, "volume_above_measured_percent": -0.5, "magnetic_order": "antiferromagnetic", "vCPU_hours": 2.4, "longest_run": "Our DFT code, r²SCAN single point with band energies (36 atoms, 108 k-points, bands at 112 k-points, spin-polarised): 2.4 min on 16 vCPUs (AMD EPYC)"}, {"method": "r²SCAN", "program": "VASP 6.6.1", "values": {"volume": 10.05, "a": 6.323, "b": 3.722, "c": 7.733, "β": 96.5}, "minus_measured": {"volume": -0.06, "a": -0.032, "b": -0.001, "c": -0.016, "β": -0.42}, "volume_above_measured_percent": -0.6, "magnetic_order": "ferromagnetic, undecided"}, {"method": "r²SCAN", "program": "ABINIT 10.8.3", "values": {"volume": 10.13, "a": 6.343, "b": 3.739, "c": 7.744, "β": 96.7}, "minus_measured": {"volume": 0.02, "a": -0.012, "b": 0.016, "c": -0.005, "β": -0.22}, "volume_above_measured_percent": 0.2, "magnetic_order": "ferromagnetic, undecided"}, {"method": "r²SCAN+D3", "program": "our DFT code", "values": {"volume": 9.86, "a": 6.268, "b": 3.715, "c": 7.677, "β": 96.87}, "minus_measured": {"volume": -0.25, "a": -0.087, "b": -0.008, "c": -0.072, "β": -0.05}, "volume_above_measured_percent": -2.5, "magnetic_order": "antiferromagnetic", "vCPU_hours": 3.2, "longest_run": "Our DFT code, r²SCAN+D3 single point with band energies (36 atoms, 120 k-points, bands at 60 k-points, spin-polarised): 5.2 min on 16 vCPUs (Intel Xeon)"}, {"method": "r²SCAN+D4", "program": "our DFT code", "values": {"volume": 9.9, "a": 6.28, "b": 3.716, "c": 7.689, "β": 96.79}, "minus_measured": {"volume": -0.21, "a": -0.075, "b": -0.007, "c": -0.06, "β": -0.13}, "volume_above_measured_percent": -2.1, "magnetic_order": "antiferromagnetic", "vCPU_hours": 2.4, "longest_run": "Our DFT code, r²SCAN+D4 single point with band energies (36 atoms, 120 k-points, bands at 45 k-points, spin-polarised): 2.2 min on 16 vCPUs (AMD EPYC)"}, {"method": "r²SCAN+rVV10", "program": "our DFT code", "values": {"volume": 9.79, "a": 6.245, "b": 3.71, "c": 7.663, "β": 97}, "minus_measured": {"volume": -0.32, "a": -0.11, "b": -0.013, "c": -0.086, "β": 0.08}, "volume_above_measured_percent": -3.2, "magnetic_order": "antiferromagnetic", "vCPU_hours": 2.7, "longest_run": "Our DFT code, r²SCAN+rVV10 single point with band energies (36 atoms, 120 k-points, bands at 111 k-points, spin-polarised): 2.1 min on 16 vCPUs (AMD EPYC)"}], "hybrid functionals": [{"method": "B3LYP", "program": "our DFT code", "values": {"volume": 10.68, "a": 6.49, "b": 3.771, "c": 7.896, "β": 95.87}, "minus_measured": {"volume": 0.57, "a": 0.135, "b": 0.048, "c": 0.147, "β": -1.05}, "volume_above_measured_percent": 5.6, "magnetic_order": "antiferromagnetic, undecided", "vCPU_hours": 11, "longest_run": "Our DFT code, B3LYP single point (36 atoms, 16 k-points, spin-polarised): 16 min on 16 vCPUs (AMD EPYC)"}, {"method": "HSE06", "program": "our DFT code", "values": {"volume": 10.35, "a": 6.411, "b": 3.737, "c": 7.817, "β": 95.95}, "minus_measured": {"volume": 0.24, "a": 0.056, "b": 0.014, "c": 0.068, "β": -0.97}, "volume_above_measured_percent": 2.3, "magnetic_order": "antiferromagnetic, undecided", "vCPU_hours": 7.9, "longest_run": "Our DFT code, HSE06 single point (36 atoms, 16 k-points, spin-polarised): 9.2 min on 16 vCPUs (Intel Xeon)"}, {"method": "HSE06+D3", "program": "our DFT code", "values": {"volume": 9.85, "a": 6.28, "b": 3.718, "c": 7.651, "β": 96.92}, "minus_measured": {"volume": -0.26, "a": -0.075, "b": -0.005, "c": -0.098, "β": 0.0}, "volume_above_measured_percent": -2.6, "magnetic_order": "antiferromagnetic, undecided", "vCPU_hours": 7.7, "longest_run": "Our DFT code, HSE06+D3 single point (36 atoms, 16 k-points, spin-polarised): 5.6 min on 16 vCPUs (Intel Xeon)"}, {"method": "HSEsol", "program": "our DFT code", "values": {"volume": 9.82, "a": 6.289, "b": 3.695, "c": 7.653, "β": 96.33}, "minus_measured": {"volume": -0.29, "a": -0.066, "b": -0.028, "c": -0.096, "β": -0.59}, "volume_above_measured_percent": -2.9, "magnetic_order": "antiferromagnetic, undecided", "vCPU_hours": 29, "longest_run": "Our DFT code, HSEsol relaxation (36 atoms, 16 k-points, spin-polarised, 11 steps): 57 min on 16 vCPUs (Intel Xeon)"}, {"method": "PBE0", "program": "our DFT code", "values": {"volume": 10.33, "a": 6.406, "b": 3.736, "c": 7.809, "β": 95.94}, "minus_measured": {"volume": 0.22, "a": 0.051, "b": 0.013, "c": 0.06, "β": -0.98}, "volume_above_measured_percent": 2.1, "magnetic_order": "antiferromagnetic, undecided", "vCPU_hours": 8.4, "longest_run": "Our DFT code, PBE0 single point (36 atoms, 16 k-points, spin-polarised): 7.2 min on 16 vCPUs (Intel Xeon)"}, {"method": "r²SCAN0", "program": "our DFT code", "values": {"volume": 9.96, "a": 6.305, "b": 3.717, "c": 7.702, "β": 96.72}, "minus_measured": {"volume": -0.15, "a": -0.05, "b": -0.006, "c": -0.047, "β": -0.2}, "volume_above_measured_percent": -1.5, "magnetic_order": "antiferromagnetic, undecided", "vCPU_hours": 9.8, "longest_run": "Our DFT code, r²SCAN0 single point (36 atoms, 16 k-points, spin-polarised): 11 min on 16 vCPUs (AMD EPYC)"}, {"method": "r²SCANh", "program": "our DFT code", "values": {"volume": 10.02, "a": 6.318, "b": 3.72, "c": 7.727, "β": 96.55}, "minus_measured": {"volume": -0.09, "a": -0.037, "b": -0.003, "c": -0.022, "β": -0.37}, "volume_above_measured_percent": -0.9, "magnetic_order": "antiferromagnetic, undecided", "vCPU_hours": 9.0, "longest_run": "Our DFT code, r²SCANh single point (36 atoms, 16 k-points, spin-polarised): 11 min on 16 vCPUs (Intel Xeon)"}]}, "without_a_value": [{"methods": ["SCAN in VASP"], "why": "Our set-up doesn't run it."}, {"methods": ["revTPSS in VASP"], "why": "Our set-up doesn't run it."}, {"methods": ["MS2 in VASP"], "why": "Our set-up doesn't run it."}, {"methods": ["r²SCAN-L in VASP"], "why": "Our set-up doesn't run it."}, {"methods": ["OFR2 in VASP"], "why": "Our set-up doesn't run it."}]}